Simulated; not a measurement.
{"formula": "Co4Nb2O9", "space_group": "P-3c1", "property": "cell", "units": {"volume": "Å³ per atom", "a": "Å", "c": "Å"}, "notes": ["The measured volume is a single paper's, mostly at room temperature, and other papers' can differ from it by 1 or 2%.", "A calculated cell leaves out zero-point and thermal expansion, unless its method names them.", "The starting structure is a measured one from the Crystallography Open Database, with 30 atoms in the primitive cell.", "The ground states with a U are in r²SCAN+U (U = 2.3 eV on Co) and PBE+U (U = 3.32 eV on Co).", "Each ground state has the lowest of a few collinear magnetic orders, which needn't be the real crystal's.", "A method without structure_from relaxed the crystal itself. Its time sums all of its runs on this crystal, with any search of magnetic orders. A method with structure_from starts from that ground state, whose runs its time leaves out, and so does one with relaxed_again_from, which then relaxes the crystal by its own method. Runs on elements and free atoms, which many crystals share, are mostly left out too. Machines differ, so like runs' times can differ severalfold. K-points are counted before symmetry."], "notes_on_several_methods": [{"methods": ["LDA", "PBE", "PBEsol", "revPBE", "PBE+D3"], "note": "The ground state's runs didn't search the filling of the open d or f shell, so a state of lower energy, perhaps with a gap, may have been missed."}], "caution": "Some of these results are doubtful; see the notes after them.", "measured": [{"quantity": "volume", "value": 10.93, "conditions": "at 297 K", "source": "Acta Crystallographica E, 2006; COD 2208889"}, {"quantity": "a", "value": 5.174, "conditions": "at 297 K", "source": "Acta Crystallographica E, 2006; COD 2208889"}, {"quantity": "c", "value": 14.146, "conditions": "at 297 K", "source": "Acta Crystallographica E, 2006; COD 2208889"}], "calculated": {"the local density approximation": [{"method": "LDA", "program": "dft", "values": {"volume": 9.32, "a": 4.739, "c": 14.374}, "minus_measured": {"volume": -1.61, "a": -0.435, "c": 0.228}, "volume_above_measured_percent": -14.8, "magnetic_order": "antiferromagnetic", "vCPU_hours": 5.9, "longest_run": "LDA single point with band energies (60 atoms, 216 k-points, bands at 129 k-points, spin-polarised): 7.2 min on 16 vCPUs (Intel Xeon)"}], "GGAs": [{"method": "BLYP", "program": "dft", "values": {"volume": 11.31}, "minus_measured": {"volume": 0.38}, "volume_above_measured_percent": 3.4, "magnetic_order": "antiferromagnetic", "vCPU_hours": 9.5, "longest_run": "BLYP single point with band energies (60 atoms, 200 k-points, bands at 85 k-points, spin-polarised): 2.4 min on 16 vCPUs (AMD EPYC)"}, {"method": "PBE", "program": "dft", "values": {"volume": 10.81}, "minus_measured": {"volume": -0.12}, "volume_above_measured_percent": -1.1, "magnetic_order": "antiferromagnetic, undecided", "vCPU_hours": 13, "longest_run": "PBE single point with band energies (60 atoms, 200 k-points, bands at 130 k-points, spin-polarised): 2.9 min on 16 vCPUs (AMD EPYC)"}, {"method": "PBEsol", "program": "dft", "values": {"volume": 10.2, "a": 5, "c": 14.139}, "minus_measured": {"volume": -0.73, "a": -0.174, "c": -0.007}, "volume_above_measured_percent": -6.7, "magnetic_order": "antiferromagnetic", "vCPU_hours": 7.2, "longest_run": "PBEsol single point with band energies (60 atoms, 200 k-points, bands at 128 k-points, spin-polarised): 3.9 min on 16 vCPUs (AMD EPYC)"}, {"method": "revPBE", "program": "dft", "values": {"volume": 11.14, "a": 5.178, "c": 14.398}, "minus_measured": {"volume": 0.21, "a": 0.004, "c": 0.252}, "volume_above_measured_percent": 1.9, "magnetic_order": "antiferromagnetic", "vCPU_hours": 11, "longest_run": "revPBE single point with band energies (60 atoms, 200 k-points, bands at 129 k-points, spin-polarised): 12 min on 16 vCPUs (AMD EPYC)"}, {"method": "RPBE", "program": "dft", "values": {"volume": 11.26}, "minus_measured": {"volume": 0.33}, "volume_above_measured_percent": 3.0, "magnetic_order": "antiferromagnetic", "vCPU_hours": 10, "longest_run": "RPBE single point with band energies (60 atoms, 200 k-points, bands at 85 k-points, spin-polarised): 4.7 min on 16 vCPUs (AMD EPYC)"}], "GGAs with dispersion forces": [{"method": "PBE+D3", "program": "dft", "caution": "Some of these results are doubtful; see the notes after them.", "values": {"volume": 10.79}, "minus_measured": {"volume": -0.14}, "volume_above_measured_percent": -1.3, "magnetic_order": "antiferromagnetic", "vCPU_hours": 16, "longest_run": "PBE+D3 relaxation (60 atoms, 60 k-points, spin-polarised, 9 steps): 5.4 min on 16 vCPUs (Intel Xeon)"}, {"method": "revPBE+D3", "program": "dft", "caution": "Some of these results are doubtful; see the notes after them.", "values": {"volume": 10.79}, "minus_measured": {"volume": -0.14}, "volume_above_measured_percent": -1.3, "magnetic_order": "antiferromagnetic", "vCPU_hours": 14, "longest_run": "revPBE+D3 single point (30 atoms, 72 k-points, spin-polarised, light settings): 3.3 min on 16 vCPUs (Intel Xeon)"}], "meta-GGAs": [{"method": "r²SCAN", "program": "dft", "values": {"volume": 10.76, "a": 5.141, "c": 14.097}, "minus_measured": {"volume": -0.17, "a": -0.033, "c": -0.049}, "volume_above_measured_percent": -1.6, "magnetic_order": "antiferromagnetic", "vCPU_hours": 6.0, "longest_run": "r²SCAN single point with band energies (30 atoms, 144 k-points, bands at 79 k-points, spin-polarised): 2.4 min on 16 vCPUs (AMD EPYC)"}, {"method": "r²SCAN+D3", "program": "dft", "caution": "Some of these results are doubtful; see the notes after them.", "values": {"volume": 10.7, "a": 5.133, "c": 14.069}, "minus_measured": {"volume": -0.23, "a": -0.041, "c": -0.077}, "volume_above_measured_percent": -2.1, "magnetic_order": "antiferromagnetic", "vCPU_hours": 7.9, "longest_run": "r²SCAN+D3 single point (30 atoms, 50 k-points, spin-polarised, light settings): 5.5 min on 16 vCPUs (Intel Xeon)"}, {"method": "r²SCAN+D4", "program": "dft", "values": {"volume": 10.69, "a": 5.13, "c": 14.066}, "minus_measured": {"volume": -0.24, "a": -0.044, "c": -0.08}, "volume_above_measured_percent": -2.3, "magnetic_order": "antiferromagnetic", "vCPU_hours": 6.8, "longest_run": "r²SCAN+D4 single point with band energies (60 atoms, 72 k-points, bands at 55 k-points, spin-polarised): 1.9 min on 16 vCPUs (AMD EPYC)"}, {"method": "r²SCAN+rVV10", "program": "dft", "values": {"volume": 10.65, "a": 5.123, "c": 14.053}, "minus_measured": {"volume": -0.28, "a": -0.051, "c": -0.093}, "volume_above_measured_percent": -2.6, "magnetic_order": "antiferromagnetic, undecided", "vCPU_hours": 7.6, "longest_run": "r²SCAN+rVV10 single point with band energies (60 atoms, 72 k-points, bands at 85 k-points, spin-polarised): 2.4 min on 16 vCPUs (AMD EPYC)"}], "functionals with a Hubbard U": [{"method": "PBE+U", "program": "dft", "values": {"volume": 11.26, "a": 5.23, "c": 14.262}, "minus_measured": {"volume": 0.33, "a": 0.056, "c": 0.116}, "volume_above_measured_percent": 3.0, "magnetic_order": "antiferromagnetic", "vCPU_hours": 3.3, "longest_run": "PBE+U search for the lowest filling of the orbitals (30 atoms, 9 k-points, spin-polarised, light settings): 2.7 min on 4 vCPUs (AMD EPYC)"}, {"method": "r²SCAN+U", "program": "dft", "values": {"volume": 10.93, "a": 5.183, "c": 14.096}, "minus_measured": {"volume": 0.0, "a": 0.009, "c": -0.05}, "volume_above_measured_percent": 0.0, "magnetic_order": "antiferromagnetic", "vCPU_hours": 4.6, "longest_run": "r²SCAN+U search for the lowest filling of the orbitals (30 atoms, 9 k-points, spin-polarised, light settings): 3.2 min on 4 vCPUs (Intel Xeon Platinum 8488C)"}], "hybrid functionals": [{"method": "B3LYP", "program": "dft", "values": {"volume": 11.2, "a": 5.216, "c": 14.263}, "minus_measured": {"volume": 0.27, "a": 0.042, "c": 0.117}, "volume_above_measured_percent": 2.5, "magnetic_order": "antiferromagnetic", "vCPU_hours": 15, "longest_run": "B3LYP relaxation (30 atoms, 36 k-points, spin-polarised, 7 steps): 6.3 min on 32 vCPUs (Intel Xeon)"}, {"method": "HSE06", "program": "dft", "values": {"volume": 10.87, "a": 5.169, "c": 14.094}, "minus_measured": {"volume": -0.06, "a": -0.005, "c": -0.052}, "volume_above_measured_percent": -0.6, "magnetic_order": "antiferromagnetic", "vCPU_hours": 13, "longest_run": "HSE06 single point (30 atoms, 36 k-points, spin-polarised): 4.2 min on 32 vCPUs (Intel Xeon)"}, {"method": "HSE06+D3", "program": "dft", "caution": "Some of these results are doubtful; see the notes after them.", "values": {"volume": 10.64, "a": 5.135, "c": 13.985}, "minus_measured": {"volume": -0.29, "a": -0.039, "c": -0.161}, "volume_above_measured_percent": -2.6, "magnetic_order": "antiferromagnetic, undecided", "vCPU_hours": 32, "longest_run": "HSE06+D3 single point (60 atoms, 8 k-points, spin-polarised): 16 min on 32 vCPUs (Intel Xeon)"}, {"method": "HSEsol", "program": "dft", "values": {"volume": 10.54, "a": 5.115, "c": 13.961}, "minus_measured": {"volume": -0.39, "a": -0.059, "c": -0.185}, "volume_above_measured_percent": -3.5, "magnetic_order": "antiferromagnetic", "vCPU_hours": 30, "longest_run": "HSEsol relaxation (30 atoms, 36 k-points, spin-polarised, 6 steps): 16 min on 32 vCPUs (Intel Xeon)"}, {"method": "PBE0", "program": "dft", "values": {"volume": 10.87, "a": 5.169, "c": 14.091}, "minus_measured": {"volume": -0.06, "a": -0.005, "c": -0.055}, "volume_above_measured_percent": -0.6, "magnetic_order": "antiferromagnetic", "vCPU_hours": 15, "longest_run": "PBE0 single point (30 atoms, 36 k-points, spin-polarised): 6.7 min on 32 vCPUs (AMD EPYC)"}, {"method": "r²SCAN0", "program": "dft", "values": {"volume": 10.74, "a": 5.154, "c": 14.013}, "minus_measured": {"volume": -0.19, "a": -0.02, "c": -0.133}, "volume_above_measured_percent": -1.7, "magnetic_order": "antiferromagnetic", "vCPU_hours": 12, "longest_run": "r²SCAN0 single point (30 atoms, 36 k-points, spin-polarised): 3.3 min on 32 vCPUs (AMD EPYC)"}, {"method": "r²SCANh", "program": "dft", "values": {"volume": 10.77, "a": 5.152, "c": 14.055}, "minus_measured": {"volume": -0.16, "a": -0.022, "c": -0.091}, "volume_above_measured_percent": -1.5, "magnetic_order": "antiferromagnetic", "vCPU_hours": 14, "longest_run": "r²SCANh single point (30 atoms, 36 k-points, spin-polarised): 4.1 min on 32 vCPUs (Intel Xeon)"}]}, "notes_on_the_results": {"notes_on_several_methods": [{"methods": ["BLYP", "PBE", "RPBE", "PBE+D3", "revPBE+D3"], "note": "Its relaxed structure has space group C2/c."}, {"methods": ["PBE+D3", "revPBE+D3", "r²SCAN+D3", "HSE06+D3"], "note": "D3's coefficients change steeply with this crystal's size, which may have given it a false cell, energy, modulus or magnetic order."}]}}